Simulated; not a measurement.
{"formula": "CaMoO4", "space_group": "I4_1/a", "property": "cell", "units": {"volume": "Å³ per atom", "a": "Å", "c": "Å"}, "notes": ["The measured volume is a single paper's, mostly at room temperature, and other papers' can differ from it by 1 or 2%.", "A calculated cell leaves out zero-point and thermal expansion, unless its method names them.", "The starting structure is a measured one from the Crystallography Open Database, with 12 atoms in the primitive cell.", "The ground states with a U are in PBE+U (U = 4.38 eV on Mo).", "A method without structure_from relaxed the crystal itself. Its time sums all of its runs on this crystal, with any search of magnetic orders. A method with structure_from starts from that ground state, whose runs its time leaves out, and so does one with relaxed_again_from, which then relaxes the crystal by its own method. Runs on elements and free atoms, which many crystals share, are mostly left out too. Machines differ, so like runs' times can differ severalfold. K-points are counted before symmetry."], "measured": [{"quantity": "volume", "value": 12.99, "conditions": "at 298 K", "source": "Murai et al., Journal of Mineralogical and Petrological Sciences, 2023; COD 1570754"}, {"quantity": "a", "value": 5.224, "conditions": "at 298 K", "source": "Murai et al., Journal of Mineralogical and Petrological Sciences, 2023; COD 1570754"}, {"quantity": "c", "value": 11.428, "conditions": "at 298 K", "source": "Murai et al., Journal of Mineralogical and Petrological Sciences, 2023; COD 1570754"}], "calculated": {"learned potentials": [{"method": "PET-MAD (a learned potential that was trained on r²SCAN), at its own relaxed structure and not DFT's", "program": "UPET 0.3.1; MACE 0.3.16; ASE 3.30", "calculation": "a look by learned potentials", "values": {"volume": 12.98}, "minus_measured": {"volume": -0.01}, "vCPU_hours": 0.52, "longest_run": "The learned potentials MACE-MPA-0, PET-MAD, PET-OMat and PET-OMATPES, relaxation in each (20 atoms): 80 s on 4 vCPUs (AMD EPYC)", "time_is_shared_with": ["PET-OMATPES"]}, {"method": "PET-OMATPES (a learned potential that was trained on r²SCAN), at its own relaxed structure and not DFT's", "program": "UPET 0.3.1; MACE 0.3.16; ASE 3.30", "calculation": "a look by learned potentials", "values": {"volume": 12.98}, "minus_measured": {"volume": -0.01}, "vCPU_hours": 0.52, "longest_run": "The learned potentials MACE-MPA-0, PET-MAD, PET-OMat and PET-OMATPES, relaxation in each (20 atoms): 80 s on 4 vCPUs (AMD EPYC)", "time_is_shared_with": ["PET-MAD"]}], "the local density approximation": [{"method": "LDA", "program": "our DFT code", "values": {"volume": 12.16, "a": 5.134, "c": 11.066}, "minus_measured": {"volume": -0.83, "a": -0.09, "c": -0.362}, "volume_above_measured_percent": -6.5, "vCPU_hours": 0.038, "longest_run": "Our DFT code, LDA relaxation (12 atoms, 75 k-points, 5 steps): 12 s on 4 vCPUs (Intel Xeon)"}], "GGAs": [{"method": "AM05", "program": "VASP 6.6.1", "values": {"volume": 12.97, "a": 5.227, "c": 11.397}, "minus_measured": {"volume": -0.02, "a": 0.003, "c": -0.031}, "volume_above_measured_percent": -0.2}, {"method": "BLYP", "program": "our DFT code", "values": {"volume": 13.93, "a": 5.34, "c": 11.723}, "minus_measured": {"volume": 0.94, "a": 0.116, "c": 0.295}, "volume_above_measured_percent": 7.2, "vCPU_hours": 0.048, "longest_run": "Our DFT code, BLYP relaxation (12 atoms, 75 k-points, 9 steps): 19 s on 4 vCPUs (Intel Xeon)"}, {"method": "PBE", "program": "VASP 6.6.1", "values": {"volume": 13.45, "a": 5.282, "c": 11.571}, "minus_measured": {"volume": 0.46, "a": 0.058, "c": 0.143}, "volume_above_measured_percent": 3.5}, {"method": "PBE", "program": "our DFT code", "values": {"volume": 13.47, "a": 5.282, "c": 11.583}, "minus_measured": {"volume": 0.48, "a": 0.058, "c": 0.155}, "volume_above_measured_percent": 3.6, "vCPU_hours": 0.029, "longest_run": "Our DFT code, PBE relaxation (12 atoms, 75 k-points, 5 steps): 8 s on 4 vCPUs (Intel Xeon)"}, {"method": "PBEsol", "program": "our DFT code", "values": {"volume": 12.76, "a": 5.205, "c": 11.307}, "minus_measured": {"volume": -0.23, "a": -0.019, "c": -0.121}, "volume_above_measured_percent": -1.8, "vCPU_hours": 0.041, "longest_run": "Our DFT code, PBEsol relaxation (12 atoms, 75 k-points, 6 steps): 11 s on 4 vCPUs (Intel Xeon)"}, {"method": "PBEsol", "program": "VASP 6.6.1", "values": {"volume": 12.75, "a": 5.204, "c": 11.304}, "minus_measured": {"volume": -0.24, "a": -0.02, "c": -0.124}, "volume_above_measured_percent": -1.8}, {"method": "revPBE", "program": "our DFT code", "values": {"volume": 14.01, "a": 5.343, "c": 11.781}, "minus_measured": {"volume": 1.02, "a": 0.119, "c": 0.353}, "volume_above_measured_percent": 7.8, "vCPU_hours": 0.043, "longest_run": "Our DFT code, revPBE relaxation (12 atoms, 75 k-points, 6 steps): 17 s on 4 vCPUs (Intel Xeon)"}, {"method": "RPBE", "program": "our DFT code", "values": {"volume": 14.2, "a": 5.363, "c": 11.853}, "minus_measured": {"volume": 1.21, "a": 0.139, "c": 0.425}, "volume_above_measured_percent": 9.3, "vCPU_hours": 0.046, "longest_run": "Our DFT code, RPBE relaxation (12 atoms, 75 k-points, 7 steps): 19 s on 4 vCPUs (Intel Xeon)"}, {"method": "PBEsol, at 300 K with vibrations, on the crystal relaxed again in that", "program": "Our DFT code; the learned potential PET-OMAD; the learned potential PET-MAD; the learned potential PET-OMat", "relaxed_again_from": "r²SCAN", "calculation": "quasi-harmonic phonons", "notes": ["Learned potentials only chose its wavevectors and screened its stability."], "values": {"volume": 12.97}, "details": {"volume": "and 12.76 without them"}, "minus_measured": {"volume": -0.02}, "vCPU_hours": 3.6, "longest_run": "Our DFT code, PBEsol single point (24 atoms, 50 k-points): 41 s on 4 vCPUs (Intel Xeon)"}], "GGAs with dispersion forces": [{"method": "BEEF-vdW", "program": "VASP 6.6.1", "values": {"volume": 13.72, "a": 5.311, "c": 11.67}, "minus_measured": {"volume": 0.73, "a": 0.087, "c": 0.242}, "volume_above_measured_percent": 5.5}, {"method": "optB86b-vdW", "program": "VASP 6.6.1", "values": {"volume": 12.95, "a": 5.225, "c": 11.381}, "minus_measured": {"volume": -0.04, "a": 0.001, "c": -0.047}, "volume_above_measured_percent": -0.4}, {"method": "optB88-vdW", "program": "VASP 6.6.1", "values": {"volume": 13.05, "a": 5.238, "c": 11.417}, "minus_measured": {"volume": 0.06, "a": 0.014, "c": -0.011}, "volume_above_measured_percent": 0.4}, {"method": "PBE+D3", "program": "our DFT code", "values": {"volume": 13.06, "a": 5.235, "c": 11.433}, "minus_measured": {"volume": 0.07, "a": 0.011, "c": 0.005}, "volume_above_measured_percent": 0.5, "vCPU_hours": 0.038, "longest_run": "Our DFT code, PBE+D3 relaxation (12 atoms, 75 k-points, 6 steps): 10 s on 4 vCPUs (Intel Xeon)"}, {"method": "rev-vdW-DF2", "program": "VASP 6.6.1", "values": {"volume": 12.99, "a": 5.23, "c": 11.395}, "minus_measured": {"volume": 0.0, "a": 0.006, "c": -0.033}, "volume_above_measured_percent": 0.0}, {"method": "revPBE+D3", "program": "our DFT code", "values": {"volume": 13.17, "a": 5.243, "c": 11.495}, "minus_measured": {"volume": 0.18, "a": 0.019, "c": 0.067}, "volume_above_measured_percent": 1.3, "vCPU_hours": 0.032, "longest_run": "Our DFT code, revPBE+D3 relaxation (12 atoms, 75 k-points, 5 steps): 10 s on 4 vCPUs (Intel Xeon)"}, {"method": "rVV10", "program": "VASP 6.6.1", "values": {"volume": 13.2, "a": 5.258, "c": 11.457}, "minus_measured": {"volume": 0.21, "a": 0.034, "c": 0.029}, "volume_above_measured_percent": 1.6}, {"method": "vdW-DF-cx", "program": "VASP 6.6.1", "values": {"volume": 12.84, "a": 5.213, "c": 11.335}, "minus_measured": {"volume": -0.15, "a": -0.011, "c": -0.093}, "volume_above_measured_percent": -1.2}, {"method": "vdW-DF2", "program": "VASP 6.6.1", "values": {"volume": 13.87, "a": 5.337, "c": 11.683}, "minus_measured": {"volume": 0.88, "a": 0.113, "c": 0.255}, "volume_above_measured_percent": 6.7}, {"method": "vdW-DF3-opt2", "program": "VASP 6.6.1", "values": {"volume": 12.88, "a": 5.219, "c": 11.352}, "minus_measured": {"volume": -0.11, "a": -0.005, "c": -0.076}, "volume_above_measured_percent": -0.9}], "meta-GGAs": [{"method": "LAK", "program": "VASP 6.6.1", "values": {"volume": 13.14, "a": 5.245, "c": 11.461}, "minus_measured": {"volume": 0.15, "a": 0.021, "c": 0.033}, "volume_above_measured_percent": 1.1}, {"method": "MS2", "program": "VASP 6.6.1", "values": {"volume": 12.96, "a": 5.227, "c": 11.385}, "minus_measured": {"volume": -0.03, "a": 0.003, "c": -0.043}, "volume_above_measured_percent": -0.2}, {"method": "revTPSS", "program": "VASP 6.6.1", "values": {"volume": 13.03, "a": 5.24, "c": 11.39}, "minus_measured": {"volume": 0.04, "a": 0.016, "c": -0.038}, "volume_above_measured_percent": 0.3}, {"method": "r²SCAN", "program": "our DFT code", "values": {"volume": 12.95, "a": 5.226, "c": 11.383}, "minus_measured": {"volume": -0.04, "a": 0.002, "c": -0.045}, "volume_above_measured_percent": -0.3, "vCPU_hours": 0.062, "longest_run": "Our DFT code, r²SCAN relaxation (12 atoms, 75 k-points, 5 steps): 17 s on 4 vCPUs (Intel Xeon)"}, {"method": "r²SCAN", "program": "VASP 6.6.1", "values": {"volume": 12.95, "a": 5.226, "c": 11.379}, "minus_measured": {"volume": -0.04, "a": 0.002, "c": -0.049}, "volume_above_measured_percent": -0.4}, {"method": "r²SCAN", "program": "ABINIT 10.8.3", "values": {"volume": 12.96, "a": 5.227, "c": 11.38}, "minus_measured": {"volume": -0.03, "a": 0.003, "c": -0.048}, "volume_above_measured_percent": -0.3}, {"method": "r²SCAN+D3", "program": "our DFT code", "values": {"volume": 12.77, "a": 5.204, "c": 11.318}, "minus_measured": {"volume": -0.22, "a": -0.02, "c": -0.11}, "volume_above_measured_percent": -1.7, "vCPU_hours": 0.074, "longest_run": "Our DFT code, r²SCAN+D3 single point with band energies (12 atoms, 75 k-points, bands at 80 k-points): 28 s on 4 vCPUs (Intel Xeon)"}, {"method": "r²SCAN+D4", "program": "our DFT code", "values": {"volume": 12.81, "a": 5.208, "c": 11.332}, "minus_measured": {"volume": -0.18, "a": -0.016, "c": -0.096}, "volume_above_measured_percent": -1.5, "vCPU_hours": 0.068, "longest_run": "Our DFT code, r²SCAN+D4 single point (12 atoms, 245 k-points): 21 s on 4 vCPUs (Intel Xeon)"}, {"method": "r²SCAN+rVV10", "program": "our DFT code", "values": {"volume": 12.75, "a": 5.203, "c": 11.302}, "minus_measured": {"volume": -0.24, "a": -0.021, "c": -0.126}, "volume_above_measured_percent": -1.9, "vCPU_hours": 0.13, "longest_run": "Our DFT code, r²SCAN+rVV10 relaxation (12 atoms, 75 k-points, 5 steps): 35 s on 4 vCPUs (Intel Xeon)"}, {"method": "SCAN", "program": "VASP 6.6.1", "values": {"volume": 12.83, "a": 5.211, "c": 11.336}, "minus_measured": {"volume": -0.16, "a": -0.013, "c": -0.092}, "volume_above_measured_percent": -1.3}, {"method": "r²SCAN, at 300 K with vibrations", "program": "Our DFT code; the learned potential PET-OMAD; the learned potential PET-MAD; the learned potential PET-OMat", "structure_from": "r²SCAN", "calculation": "quasi-harmonic phonons", "notes": ["Learned potentials only chose its wavevectors and screened its stability."], "values": {"volume": 13.15}, "details": {"volume": "and 12.95 without them"}, "minus_measured": {"volume": 0.16}, "vCPU_hours": 6.1, "longest_run": "Our DFT code, r²SCAN single point (24 atoms, 32 k-points): 99 s on 4 vCPUs (Intel Xeon)"}], "functionals with a Hubbard U": [{"method": "PBE+U", "program": "our DFT code", "values": {"volume": 13.47, "a": 5.287, "c": 11.566}, "minus_measured": {"volume": 0.48, "a": 0.063, "c": 0.138}, "volume_above_measured_percent": 3.6, "vCPU_hours": 0.051, "longest_run": "Our DFT code, PBE+U relaxation (12 atoms, 75 k-points, 6 steps): 13 s on 4 vCPUs (Intel Xeon)"}], "hybrid functionals": [{"method": "B3LYP", "program": "our DFT code", "values": {"volume": 13.49, "a": 5.286, "c": 11.585}, "minus_measured": {"volume": 0.5, "a": 0.062, "c": 0.157}, "volume_above_measured_percent": 3.8, "vCPU_hours": 0.52, "longest_run": "Our DFT code, B3LYP relaxation (12 atoms, 3×3×3 k-mesh, 5 steps): 87 s on 16 vCPUs (Intel Xeon)"}, {"method": "HSE06", "program": "our DFT code", "values": {"volume": 13.11, "a": 5.24, "c": 11.464}, "minus_measured": {"volume": 0.12, "a": 0.016, "c": 0.036}, "volume_above_measured_percent": 0.9, "vCPU_hours": 0.31, "longest_run": "Our DFT code, HSE06 relaxation (12 atoms, 3×3×3 k-mesh, 5 steps): 42 s on 16 vCPUs (Intel Xeon)"}, {"method": "HSE06", "program": "VASP 6.6.1", "values": {"volume": 13.1, "a": 5.238, "c": 11.455}, "minus_measured": {"volume": 0.11, "a": 0.014, "c": 0.027}, "volume_above_measured_percent": 0.8}, {"method": "HSE06+D3", "program": "our DFT code", "values": {"volume": 12.64, "a": 5.181, "c": 11.296}, "minus_measured": {"volume": -0.35, "a": -0.043, "c": -0.132}, "volume_above_measured_percent": -2.8, "vCPU_hours": 0.53, "longest_run": "Our DFT code, HSE06+D3 relaxation (12 atoms, 3×3×3 k-mesh, 4 steps): 71 s on 16 vCPUs (Intel Xeon)"}, {"method": "HSEsol", "program": "our DFT code", "values": {"volume": 12.6, "a": 5.183, "c": 11.26}, "minus_measured": {"volume": -0.39, "a": -0.041, "c": -0.168}, "volume_above_measured_percent": -3.0, "vCPU_hours": 0.32, "longest_run": "Our DFT code, HSEsol relaxation (12 atoms, 3×3×3 k-mesh, 5 steps): 42 s on 16 vCPUs (Intel Xeon)"}, {"method": "PBE0", "program": "our DFT code", "values": {"volume": 13.09, "a": 5.237, "c": 11.452}, "minus_measured": {"volume": 0.1, "a": 0.013, "c": 0.024}, "volume_above_measured_percent": 0.7, "vCPU_hours": 0.69, "longest_run": "Our DFT code, PBE0 relaxation (12 atoms, 3×3×3 k-mesh, 5 steps): 96 s on 16 vCPUs (Intel Xeon)"}, {"method": "r²SCAN0", "program": "our DFT code", "values": {"volume": 12.78, "a": 5.203, "c": 11.332}, "minus_measured": {"volume": -0.21, "a": -0.021, "c": -0.096}, "volume_above_measured_percent": -1.7, "vCPU_hours": 0.68, "longest_run": "Our DFT code, r²SCAN0 relaxation (12 atoms, 3×3×3 k-mesh, 5 steps): 1.9 min on 16 vCPUs (Intel Xeon)"}, {"method": "r²SCANh", "program": "our DFT code", "values": {"volume": 12.88, "a": 5.215, "c": 11.366}, "minus_measured": {"volume": -0.11, "a": -0.009, "c": -0.062}, "volume_above_measured_percent": -0.9, "vCPU_hours": 0.48, "longest_run": "Our DFT code, r²SCANh relaxation (12 atoms, 3×3×3 k-mesh, 4 steps): 79 s on 16 vCPUs (Intel Xeon)"}], "quantum Monte Carlo and coupled clusters": [{"method": "AFQMC", "program": "Our DFT code; VASP 6.6.1", "structure_from": "r²SCAN", "calculation": "AFQMC on the volume", "qualified_as": {"volume": "in a supercell of 12 atoms, carried to the infinite crystal by the RPA"}, "uncertainty_of_the_calculation": {"volume": 0.15}, "notes": ["Our DFT code calculated the energy by auxiliary-field quantum Monte Carlo (AFQMC) at 11.72, 12.95 and 14.31 Å³ per atom, in a supercell of 12 atoms at one k-point, with a basis made from PBEsol's orbitals. VASP carried it to the infinite crystal by the random-phase approximation (RPA) on Hartree–Fock orbitals. The cell's shape changes as it does under a slight pressure in r²SCAN. At each volume, r²SCAN relaxed the atoms."], "values": {"volume": 12.94}, "minus_measured": {"volume": -0.05}}]}, "without_a_value": [{"methods": ["r²SCAN-L in VASP"], "why": "Our set-up doesn't run it."}, {"methods": ["OFR2 in VASP"], "why": "Our set-up doesn't run it."}]}